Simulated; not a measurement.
{"formula": "HoB2", "space_group": "P6/mmm", "property": "magnetic order and moments", "units": {"net spin moment": "μB per formula unit"}, "notes": ["A real order can be non-collinear, or repeat over a longer distance than any of the few arrangements that are calculated.", "A measured moment includes the orbital part, which a calculation without spin–orbit coupling leaves out.", "The measured volume is a single paper's, mostly at room temperature, and other papers' can differ from it by 1 or 2%.", "A ground state's magnetic order is among collinear orders.", "A ground state's net spin moment is of the spins alone.", "A hybrid's magnetic order is among a few collinear orders from r²SCAN's search.", "The starting structure is a measured one from the Crystallography Open Database, with 3 atoms in the primitive cell.", "Our PAW files hold the 4f electrons of Ho in the core, as those of a trivalent ion, so its 4f moments and levels are left out unless a method treats that shell by name.", "A method without structure_from relaxed the crystal itself. Its time sums all of its runs on this crystal, with any search of magnetic orders. A method with structure_from starts from that ground state, whose runs its time leaves out, and so does one with relaxed_again_from, which then relaxes the crystal by its own method. Runs on elements and free atoms, which many crystals share, are mostly left out too. Machines differ, so like runs' times can differ severalfold. K-points are counted before symmetry."], "measured": [{"quantity": "magnetic order", "value": "ferromagnetic", "conditions": "at 2 K, by magnetisation, on a single crystal", "source": "Yamamoto et al., arXiv:2506.15302, 2025", "remark": "The calculation holds the 4f electrons of Ho in the core, and so leaves out their moments."}, {"quantity": "net moment", "value": 9.01, "conditions": "in a field of 5 T, at 2 K, by magnetisation, on a single crystal", "source": "Yamamoto et al., arXiv:2506.15302, 2025", "remark": "The calculation holds the 4f electrons of Ho in the core, and so leaves out their moments."}], "calculated": {"the local density approximation": [{"method": "LDA", "program": "our DFT code", "values": {"magnetic order": "none", "net spin moment": 0.0}, "volume_above_measured_percent": -4.4, "vCPU_hours": 0.019, "longest_run": "Our DFT code, LDA relaxation (3 atoms, 7,938 k-points, 5 steps): 8 s on 4 vCPUs (AMD EPYC)"}], "GGAs": [{"method": "AM05", "program": "VASP 6.6.1", "values": {"magnetic order": "none", "net spin moment": 0.0}, "volume_above_measured_percent": -2.2}, {"method": "BLYP", "program": "our DFT code", "values": {"magnetic order": "none", "net spin moment": 0.0}, "volume_above_measured_percent": 3.5, "vCPU_hours": 0.02, "longest_run": "Our DFT code, BLYP relaxation (3 atoms, 6,800 k-points, 5 steps): 8 s on 4 vCPUs (AMD EPYC)"}, {"method": "PBE", "program": "VASP 6.6.1", "values": {"magnetic order": "none", "net spin moment": 0.0}, "volume_above_measured_percent": 0.6}, {"method": "PBE", "program": "our DFT code", "values": {"magnetic order": "none", "net spin moment": 0.0}, "volume_above_measured_percent": 0.5, "vCPU_hours": 0.019, "longest_run": "Our DFT code, PBE relaxation (3 atoms, 6,800 k-points, 5 steps): 8 s on 4 vCPUs (AMD EPYC)"}, {"method": "PBEsol", "program": "our DFT code", "values": {"magnetic order": "none", "net spin moment": 0.0}, "volume_above_measured_percent": -2.0, "vCPU_hours": 0.02, "longest_run": "Our DFT code, PBEsol relaxation (3 atoms, 7,200 k-points, 5 steps): 9 s on 4 vCPUs (AMD EPYC)"}, {"method": "PBEsol", "program": "VASP 6.6.1", "values": {"magnetic order": "none", "net spin moment": 0.0}, "volume_above_measured_percent": -1.9}, {"method": "revPBE", "program": "our DFT code", "values": {"magnetic order": "none", "net spin moment": 0.0}, "volume_above_measured_percent": 2.1, "vCPU_hours": 0.019, "longest_run": "Our DFT code, revPBE relaxation (3 atoms, 6,800 k-points, 5 steps): 8 s on 4 vCPUs (AMD EPYC)"}, {"method": "RPBE", "program": "our DFT code", "values": {"magnetic order": "none", "net spin moment": 0.0}, "volume_above_measured_percent": 2.6, "vCPU_hours": 0.019, "longest_run": "Our DFT code, RPBE relaxation (3 atoms, 6,800 k-points, 5 steps): 8 s on 4 vCPUs (AMD EPYC)"}], "GGAs with dispersion forces": [{"method": "BEEF-vdW", "program": "VASP 6.6.1", "values": {"magnetic order": "none", "net spin moment": 0.0}, "volume_above_measured_percent": 0.5}, {"method": "optB86b-vdW", "program": "VASP 6.6.1", "values": {"magnetic order": "none", "net spin moment": 0.0}, "volume_above_measured_percent": -0.3}, {"method": "optB88-vdW", "program": "VASP 6.6.1", "values": {"magnetic order": "none", "net spin moment": 0.0}, "volume_above_measured_percent": 0.6}, {"method": "PBE+D3", "program": "our DFT code", "values": {"magnetic order": "none", "net spin moment": 0.0}, "volume_above_measured_percent": -2.0, "vCPU_hours": 0.02, "longest_run": "Our DFT code, PBE+D3 relaxation (3 atoms, 7,200 k-points, 5 steps): 8 s on 4 vCPUs (AMD EPYC)"}, {"method": "rev-vdW-DF2", "program": "VASP 6.6.1", "values": {"magnetic order": "none", "net spin moment": 0.0}, "volume_above_measured_percent": -0.5}, {"method": "revPBE+D3", "program": "our DFT code", "values": {"magnetic order": "none", "net spin moment": 0.0}, "volume_above_measured_percent": -2.7, "vCPU_hours": 0.021, "longest_run": "Our DFT code, revPBE+D3 relaxation (3 atoms, 7,200 k-points, 5 steps): 8 s on 4 vCPUs (AMD EPYC)"}, {"method": "rVV10", "program": "VASP 6.6.1", "values": {"magnetic order": "none", "net spin moment": 0.0}, "volume_above_measured_percent": 1.7}, {"method": "vdW-DF-cx", "program": "VASP 6.6.1", "values": {"magnetic order": "none", "net spin moment": 0.0}, "volume_above_measured_percent": -0.7}, {"method": "vdW-DF2", "program": "VASP 6.6.1", "values": {"magnetic order": "none", "net spin moment": 0.0}, "volume_above_measured_percent": 4.6}, {"method": "vdW-DF3-opt2", "program": "VASP 6.6.1", "values": {"magnetic order": "none", "net spin moment": 0.0}, "volume_above_measured_percent": -0.9}], "meta-GGAs": [{"method": "LAK", "program": "VASP 6.6.1", "values": {"magnetic order": "none", "net spin moment": 0.0}, "volume_above_measured_percent": 1.9}, {"method": "MS2", "program": "VASP 6.6.1", "values": {"magnetic order": "none", "net spin moment": 0.0}, "volume_above_measured_percent": -1.9}, {"method": "revTPSS", "program": "VASP 6.6.1", "values": {"magnetic order": "none", "net spin moment": 0.0}, "volume_above_measured_percent": -1.4}, {"method": "r²SCAN", "program": "our DFT code", "values": {"magnetic order": "none", "net spin moment": 0.0}, "volume_above_measured_percent": 0.2, "vCPU_hours": 0.031, "longest_run": "Our DFT code, r²SCAN relaxation (3 atoms, 6,800 k-points, 7 steps): 9 s on 4 vCPUs (AMD EPYC)"}, {"method": "r²SCAN", "program": "VASP 6.6.1", "values": {"magnetic order": "none", "net spin moment": 0.0}, "volume_above_measured_percent": 0.4}, {"method": "r²SCAN+D3", "program": "our DFT code", "values": {"magnetic order": "none", "net spin moment": 0.0}, "volume_above_measured_percent": -0.9, "vCPU_hours": 0.031, "longest_run": "Our DFT code, r²SCAN+D3 relaxation (3 atoms, 7,200 k-points, 7 steps): 8 s on 4 vCPUs (AMD EPYC)"}, {"method": "r²SCAN+D4", "program": "our DFT code", "values": {"magnetic order": "none", "net spin moment": 0.0}, "volume_above_measured_percent": -0.7, "vCPU_hours": 0.031, "longest_run": "Our DFT code, r²SCAN+D4 relaxation (3 atoms, 7,200 k-points, 7 steps): 9 s on 4 vCPUs (AMD EPYC)"}, {"method": "r²SCAN+rVV10", "program": "our DFT code", "values": {"magnetic order": "none", "net spin moment": 0.0}, "volume_above_measured_percent": -0.4, "vCPU_hours": 0.052, "longest_run": "Our DFT code, r²SCAN+rVV10 relaxation (3 atoms, 6,800 k-points, 6 steps): 7 s on 16 vCPUs (Intel Xeon)"}, {"method": "SCAN", "program": "VASP 6.6.1", "values": {"magnetic order": "none", "net spin moment": 0.0}, "volume_above_measured_percent": -1.0}], "hybrid functionals": [{"method": "B3LYP", "program": "our DFT code", "values": {"magnetic order": "none", "net spin moment": 0.0}, "volume_above_measured_percent": 1.8, "vCPU_hours": 0.42, "longest_run": "Our DFT code, B3LYP relaxation (3 atoms, 800 k-points, 6 steps): 86 s on 16 vCPUs (AMD EPYC)"}, {"method": "HSE06", "program": "our DFT code", "values": {"magnetic order": "none", "net spin moment": 0.0}, "volume_above_measured_percent": -0.4, "vCPU_hours": 0.5, "longest_run": "Our DFT code, HSE06 relaxation (3 atoms, 800 k-points, 6 steps): 1.8 min on 16 vCPUs (Intel Xeon)"}, {"method": "HSE06+D3", "program": "our DFT code", "values": {"magnetic order": "none", "net spin moment": 0.0}, "volume_above_measured_percent": -3.6, "vCPU_hours": 0.38, "longest_run": "Our DFT code, HSE06+D3 relaxation (3 atoms, 800 k-points, 6 steps): 71 s on 16 vCPUs (AMD EPYC)"}, {"method": "HSEsol", "program": "our DFT code", "values": {"magnetic order": "none", "net spin moment": 0.0}, "volume_above_measured_percent": -2.1, "vCPU_hours": 0.72, "longest_run": "Our DFT code, HSEsol relaxation (3 atoms, 800 k-points, 6 steps): 2.6 min on 16 vCPUs (AMD EPYC)"}, {"method": "PBE0", "program": "our DFT code", "values": {"magnetic order": "none", "net spin moment": 0.0}, "volume_above_measured_percent": -0.4, "vCPU_hours": 0.35, "longest_run": "Our DFT code, PBE0 relaxation (3 atoms, 800 k-points, 6 steps): 72 s on 16 vCPUs (AMD EPYC)"}, {"method": "r²SCAN0", "program": "our DFT code", "values": {"magnetic order": "none", "net spin moment": 0.0}, "volume_above_measured_percent": -0.5, "vCPU_hours": 0.99, "longest_run": "Our DFT code, r²SCAN0 relaxation (3 atoms, 800 k-points, 5 steps): 3.6 min on 16 vCPUs (Intel Xeon)"}, {"method": "r²SCANh", "program": "our DFT code", "values": {"magnetic order": "none", "net spin moment": 0.0}, "volume_above_measured_percent": -0.1, "vCPU_hours": 0.39, "longest_run": "Our DFT code, r²SCANh relaxation (3 atoms, 800 k-points, 5 steps): 80 s on 16 vCPUs (AMD EPYC)"}]}, "without_a_value": [{"methods": ["HSE06 in VASP"], "why": "Our set-up doesn't run it."}, {"methods": ["r²SCAN in ABINIT"], "why": "Our set-up doesn't run it."}, {"methods": ["r²SCAN-L in VASP"], "why": "Our set-up doesn't run it."}, {"methods": ["OFR2 in VASP"], "why": "Our set-up doesn't run it."}]}